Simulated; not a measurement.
{"formula": "PdCu3", "space_group": "Pm-3m", "property": "cell", "units": {"volume": "Å³ per atom", "a": "Å"}, "notes": ["The measured volume is a single paper's, mostly at room temperature, and other papers' can differ from it by 1 or 2%.", "A calculated cell leaves out zero-point and thermal expansion, unless its method names them.", "The starting structure is a measured one from the Crystallography Open Database, with 4 atoms in the primitive cell.", "A method without structure_from relaxed the crystal itself. Its time sums all of its runs on this crystal, with any search of magnetic orders. A method with structure_from starts from that ground state, whose runs its time leaves out, and so does one with relaxed_again_from, which then relaxes the crystal by its own method. Runs on elements and free atoms, which many crystals share, are mostly left out too. Machines differ, so like runs' times can differ severalfold. K-points are counted before symmetry."], "measured": [{"quantity": "volume", "value": 12.56, "conditions": "at an unlisted temperature", "source": "Wyckoff, The Structure of Crystals, second edition, 1931; COD 5910109", "remark": "Cells that old were often given in kX units, and so may be 0.2% too short."}, {"quantity": "a", "value": 3.69, "conditions": "at an unlisted temperature", "source": "Wyckoff, The Structure of Crystals, second edition, 1931; COD 5910109"}], "calculated": {"learned potentials": [{"method": "MACE-MPA-0 (a learned potential that was trained on PBE), at its own relaxed structure and not DFT's", "program": "UPET 0.3.1; MACE 0.3.16; ASE 3.30", "calculation": "a look by learned potentials", "values": {"volume": 12.91}, "minus_measured": {"volume": 0.35}, "vCPU_hours": 0.52, "longest_run": "The learned potentials MACE-MPA-0, PET-MAD, PET-OMat and PET-OMATPES, relaxation in each (20 atoms): 29 s on 4 vCPUs (AMD EPYC)", "time_is_shared_with": ["PET-MAD", "PET-OMATPES", "PET-OMat"]}, {"method": "PET-MAD (a learned potential that was trained on r²SCAN), at its own relaxed structure and not DFT's", "program": "UPET 0.3.1; MACE 0.3.16; ASE 3.30", "calculation": "a look by learned potentials", "values": {"volume": 12.36}, "minus_measured": {"volume": -0.2}, "vCPU_hours": 0.52, "longest_run": "The learned potentials MACE-MPA-0, PET-MAD, PET-OMat and PET-OMATPES, relaxation in each (20 atoms): 29 s on 4 vCPUs (AMD EPYC)", "time_is_shared_with": ["PET-OMATPES", "PET-OMat", "MACE-MPA-0"]}, {"method": "PET-OMat (a learned potential that was trained on PBE), at its own relaxed structure and not DFT's", "program": "UPET 0.3.1; MACE 0.3.16; ASE 3.30", "calculation": "a look by learned potentials", "values": {"volume": 12.77}, "minus_measured": {"volume": 0.21}, "vCPU_hours": 0.52, "longest_run": "The learned potentials MACE-MPA-0, PET-MAD, PET-OMat and PET-OMATPES, relaxation in each (20 atoms): 29 s on 4 vCPUs (AMD EPYC)", "time_is_shared_with": ["PET-MAD", "PET-OMATPES", "MACE-MPA-0"]}, {"method": "PET-OMATPES (a learned potential that was trained on r²SCAN), at its own relaxed structure and not DFT's", "program": "UPET 0.3.1; MACE 0.3.16; ASE 3.30", "calculation": "a look by learned potentials", "values": {"volume": 12.39}, "minus_measured": {"volume": -0.17}, "vCPU_hours": 0.52, "longest_run": "The learned potentials MACE-MPA-0, PET-MAD, PET-OMat and PET-OMATPES, relaxation in each (20 atoms): 29 s on 4 vCPUs (AMD EPYC)", "time_is_shared_with": ["PET-MAD", "PET-OMat", "MACE-MPA-0"]}], "the local density approximation": [{"method": "LDA", "program": "our DFT code", "values": {"volume": 11.78, "a": 3.612}, "minus_measured": {"volume": -0.78, "a": -0.078}, "volume_above_measured_percent": -6.2, "vCPU_hours": 0.034, "longest_run": "Our DFT code, LDA relaxation (4 atoms, 4,394 k-points, 5 steps): 9 s on 4 vCPUs (AMD EPYC)"}], "GGAs": [{"method": "AM05", "program": "VASP 6.6.1", "values": {"volume": 12.19, "a": 3.653}, "minus_measured": {"volume": -0.37, "a": -0.037}, "volume_above_measured_percent": -3.0}, {"method": "BLYP", "program": "our DFT code", "values": {"volume": 13.67, "a": 3.796}, "minus_measured": {"volume": 1.11, "a": 0.106}, "volume_above_measured_percent": 8.8, "vCPU_hours": 0.032, "longest_run": "Our DFT code, BLYP relaxation (4 atoms, 4,000 k-points, 4 steps): 7 s on 4 vCPUs (AMD EPYC)"}, {"method": "PBE", "program": "VASP 6.6.1", "values": {"volume": 12.88, "a": 3.721}, "minus_measured": {"volume": 0.32, "a": 0.031}, "volume_above_measured_percent": 2.5}, {"method": "PBE", "program": "our DFT code", "values": {"volume": 12.87, "a": 3.72}, "minus_measured": {"volume": 0.31, "a": 0.03}, "volume_above_measured_percent": 2.4, "vCPU_hours": 0.032, "longest_run": "Our DFT code, PBE relaxation (4 atoms, 4,394 k-points, 4 steps): 8 s on 4 vCPUs (AMD EPYC)"}, {"method": "PBEsol", "program": "our DFT code", "values": {"volume": 12.2, "a": 3.654}, "minus_measured": {"volume": -0.36, "a": -0.036}, "volume_above_measured_percent": -2.9, "vCPU_hours": 0.033, "longest_run": "Our DFT code, PBEsol relaxation (4 atoms, 4,394 k-points, 4 steps): 7 s on 4 vCPUs (AMD EPYC)"}, {"method": "PBEsol", "program": "VASP 6.6.1", "values": {"volume": 12.22, "a": 3.656}, "minus_measured": {"volume": -0.34, "a": -0.034}, "volume_above_measured_percent": -2.7}, {"method": "revPBE", "program": "our DFT code", "values": {"volume": 13.17, "a": 3.749}, "minus_measured": {"volume": 0.61, "a": 0.059}, "volume_above_measured_percent": 4.9, "vCPU_hours": 0.033, "longest_run": "Our DFT code, revPBE relaxation (4 atoms, 4,000 k-points, 4 steps): 7 s on 4 vCPUs (AMD EPYC)"}, {"method": "RPBE", "program": "our DFT code", "values": {"volume": 13.3, "a": 3.761}, "minus_measured": {"volume": 0.74, "a": 0.071}, "volume_above_measured_percent": 5.9, "vCPU_hours": 0.037, "longest_run": "Our DFT code, RPBE relaxation (4 atoms, 4,000 k-points, 5 steps): 8 s on 4 vCPUs (AMD EPYC)"}], "GGAs with dispersion forces": [{"method": "BEEF-vdW", "program": "VASP 6.6.1", "values": {"volume": 13.27, "a": 3.758}, "minus_measured": {"volume": 0.71, "a": 0.068}, "volume_above_measured_percent": 5.7}, {"method": "optB86b-vdW", "program": "VASP 6.6.1", "values": {"volume": 12.55, "a": 3.689}, "minus_measured": {"volume": -0.01, "a": -0.001}, "volume_above_measured_percent": -0.1}, {"method": "optB88-vdW", "program": "VASP 6.6.1", "values": {"volume": 12.85, "a": 3.718}, "minus_measured": {"volume": 0.29, "a": 0.028}, "volume_above_measured_percent": 2.3}, {"method": "PBE+D3", "program": "our DFT code", "values": {"volume": 12.24, "a": 3.659}, "minus_measured": {"volume": -0.32, "a": -0.031}, "volume_above_measured_percent": -2.5, "vCPU_hours": 0.032, "longest_run": "Our DFT code, PBE+D3 relaxation (4 atoms, 4,394 k-points, 2 steps): 6 s on 4 vCPUs (AMD EPYC)"}, {"method": "rev-vdW-DF2", "program": "VASP 6.6.1", "values": {"volume": 12.62, "a": 3.695}, "minus_measured": {"volume": 0.06, "a": 0.005}, "volume_above_measured_percent": 0.4}, {"method": "revPBE+D3", "program": "our DFT code", "values": {"volume": 11.94, "a": 3.628}, "minus_measured": {"volume": -0.62, "a": -0.062}, "volume_above_measured_percent": -4.9, "vCPU_hours": 0.036, "longest_run": "Our DFT code, revPBE+D3 relaxation (4 atoms, 4,394 k-points, 4 steps): 8 s on 4 vCPUs (AMD EPYC)"}, {"method": "rVV10", "program": "VASP 6.6.1", "values": {"volume": 13.12, "a": 3.744}, "minus_measured": {"volume": 0.56, "a": 0.054}, "volume_above_measured_percent": 4.4}, {"method": "vdW-DF-cx", "program": "VASP 6.6.1", "values": {"volume": 12.34, "a": 3.669}, "minus_measured": {"volume": -0.22, "a": -0.021}, "volume_above_measured_percent": -1.7}, {"method": "vdW-DF2", "program": "VASP 6.6.1", "values": {"volume": 14.26, "a": 3.85}, "minus_measured": {"volume": 1.7, "a": 0.16}, "volume_above_measured_percent": 13.6}, {"method": "vdW-DF3-opt2", "program": "VASP 6.6.1", "values": {"volume": 12.57, "a": 3.691}, "minus_measured": {"volume": 0.01, "a": 0.001}, "volume_above_measured_percent": 0.0}], "meta-GGAs": [{"method": "LAK", "program": "VASP 6.6.1", "values": {"volume": 13.38, "a": 3.769}, "minus_measured": {"volume": 0.82, "a": 0.079}, "volume_above_measured_percent": 6.5}, {"method": "MS2", "program": "VASP 6.6.1", "values": {"volume": 12.2, "a": 3.655}, "minus_measured": {"volume": -0.36, "a": -0.035}, "volume_above_measured_percent": -2.9}, {"method": "OFR2", "program": "VASP 6.6.1", "values": {"volume": 12.18, "a": 3.653}, "minus_measured": {"volume": -0.38, "a": -0.037}, "volume_above_measured_percent": -3.0}, {"method": "revTPSS", "program": "VASP 6.6.1", "values": {"volume": 12.16, "a": 3.65}, "minus_measured": {"volume": -0.4, "a": -0.04}, "volume_above_measured_percent": -3.2}, {"method": "r²SCAN", "program": "our DFT code", "values": {"volume": 12.39, "a": 3.673}, "minus_measured": {"volume": -0.17, "a": -0.017}, "volume_above_measured_percent": -1.4, "vCPU_hours": 0.039, "longest_run": "Our DFT code, r²SCAN relaxation (4 atoms, 4,394 k-points, 4 steps): 9 s on 4 vCPUs (AMD EPYC)"}, {"method": "r²SCAN", "program": "VASP 6.6.1", "values": {"volume": 12.37, "a": 3.671}, "minus_measured": {"volume": -0.19, "a": -0.019}, "volume_above_measured_percent": -1.5}, {"method": "r²SCAN", "program": "ABINIT 10.8.3", "values": {"volume": 12.44, "a": 3.678}, "minus_measured": {"volume": -0.12, "a": -0.012}, "volume_above_measured_percent": -0.9}, {"method": "r²SCAN+D3", "program": "our DFT code", "values": {"volume": 12.12, "a": 3.646}, "minus_measured": {"volume": -0.44, "a": -0.044}, "volume_above_measured_percent": -3.5, "vCPU_hours": 0.039, "longest_run": "Our DFT code, r²SCAN+D3 relaxation (4 atoms, 4,394 k-points, 4 steps): 9 s on 4 vCPUs (AMD EPYC)"}, {"method": "r²SCAN+D4", "program": "our DFT code", "values": {"volume": 12.24, "a": 3.658}, "minus_measured": {"volume": -0.32, "a": -0.032}, "volume_above_measured_percent": -2.6, "vCPU_hours": 0.033, "longest_run": "Our DFT code, r²SCAN+D4 relaxation (4 atoms, 4,394 k-points, 2 steps): 7 s on 4 vCPUs (AMD EPYC)"}, {"method": "r²SCAN+rVV10", "program": "our DFT code", "values": {"volume": 12.22, "a": 3.657}, "minus_measured": {"volume": -0.34, "a": -0.033}, "volume_above_measured_percent": -2.7, "vCPU_hours": 0.059, "longest_run": "Our DFT code, r²SCAN+rVV10 relaxation (4 atoms, 4,394 k-points, 4 steps): 7 s on 16 vCPUs (AMD EPYC)"}, {"method": "r²SCAN-L", "program": "VASP 6.6.1", "values": {"volume": 12.65, "a": 3.698}, "minus_measured": {"volume": 0.09, "a": 0.008}, "volume_above_measured_percent": 0.7}, {"method": "SCAN", "program": "VASP 6.6.1", "values": {"volume": 12.27, "a": 3.661}, "minus_measured": {"volume": -0.29, "a": -0.029}, "volume_above_measured_percent": -2.3}], "hybrid functionals": [{"method": "B3LYP", "program": "our DFT code", "values": {"volume": 13.47, "a": 3.777}, "minus_measured": {"volume": 0.91, "a": 0.087}, "volume_above_measured_percent": 7.2, "vCPU_hours": 1.2, "longest_run": "Our DFT code, B3LYP relaxation (4 atoms, 500 k-points, 7 steps): 1.8 min on 16 vCPUs (AMD EPYC)"}, {"method": "HSE06", "program": "our DFT code", "values": {"volume": 12.79, "a": 3.713}, "minus_measured": {"volume": 0.23, "a": 0.023}, "volume_above_measured_percent": 1.8, "vCPU_hours": 1.1, "longest_run": "Our DFT code, HSE06 relaxation (4 atoms, 500 k-points, 6 steps): 1.9 min on 16 vCPUs (Intel Xeon)"}, {"method": "HSE06+D3", "program": "our DFT code", "values": {"volume": 11.99, "a": 3.633}, "minus_measured": {"volume": -0.57, "a": -0.057}, "volume_above_measured_percent": -4.5, "vCPU_hours": 0.71, "longest_run": "Our DFT code, HSE06+D3 relaxation (4 atoms, 500 k-points, 4 steps): 55 s on 16 vCPUs (Intel Xeon)"}, {"method": "HSEsol", "program": "our DFT code", "values": {"volume": 12.3, "a": 3.664}, "minus_measured": {"volume": -0.26, "a": -0.026}, "volume_above_measured_percent": -2.1, "vCPU_hours": 1.0, "longest_run": "Our DFT code, HSEsol relaxation (4 atoms, 500 k-points, 4 steps): 84 s on 16 vCPUs (AMD EPYC)"}, {"method": "PBE0", "program": "our DFT code", "values": {"volume": 12.79, "a": 3.712}, "minus_measured": {"volume": 0.23, "a": 0.022}, "volume_above_measured_percent": 1.8, "vCPU_hours": 2.0, "longest_run": "Our DFT code, PBE0 relaxation (4 atoms, 500 k-points, 6 steps): 4.7 min on 16 vCPUs (Intel Xeon)"}, {"method": "r²SCAN0", "program": "our DFT code", "values": {"volume": 12.5, "a": 3.684}, "minus_measured": {"volume": -0.06, "a": -0.006}, "volume_above_measured_percent": -0.5, "vCPU_hours": 0.96, "longest_run": "Our DFT code, r²SCAN0 single point (4 atoms, 500 k-points, spin-polarised): 79 s on 16 vCPUs (Intel Xeon)"}, {"method": "r²SCANh", "program": "our DFT code", "values": {"volume": 12.42, "a": 3.676}, "minus_measured": {"volume": -0.14, "a": -0.014}, "volume_above_measured_percent": -1.2, "vCPU_hours": 1.0, "longest_run": "Our DFT code, r²SCANh relaxation (4 atoms, 500 k-points, 4 steps): 75 s on 16 vCPUs (Intel Xeon)"}]}}